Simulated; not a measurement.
{"formula": "BiCdO2Cl", "space_group": "P2_1/m", "property": "cell", "units": {"volume": "Å³ per atom", "a": "Å", "b": "Å", "c": "Å", "β": "degrees"}, "notes": ["The measured volume is a single paper's, mostly at room temperature, and other papers' can differ from it by 1 or 2%.", "A calculated cell leaves out zero-point and thermal expansion, unless its method names them.", "The starting structure is a measured one from the Crystallography Open Database, with 10 atoms in the primitive cell.", "The measured cell has been carried to the calculated one's setting, which needn't be its paper's.", "A method without structure_from relaxed the crystal itself. Its time sums all of its runs on this crystal, with any search of magnetic orders. A method with structure_from starts from that ground state, whose runs its time leaves out, and so does one with relaxed_again_from, which then relaxes the crystal by its own method. Runs on elements and free atoms, which many crystals share, are mostly left out too. Machines differ, so like runs' times can differ severalfold. K-points are counted before symmetry."], "caution": "Some of these results are doubtful; see the notes after them.", "measured": [{"quantity": "volume", "value": 18.65, "conditions": "at 293 K", "source": "Kirik et al., Acta Crystallographica C, 2001; COD 2012362"}, {"quantity": "a", "value": 6.059, "conditions": "at 293 K", "source": "Kirik et al., Acta Crystallographica C, 2001; COD 2012362"}, {"quantity": "b", "value": 4.14, "conditions": "at 293 K", "source": "Kirik et al., Acta Crystallographica C, 2001; COD 2012362"}, {"quantity": "c", "value": 7.588, "conditions": "at 293 K", "source": "Kirik et al., Acta Crystallographica C, 2001; COD 2012362"}, {"quantity": "β", "value": 101.53, "conditions": "at 293 K", "source": "Kirik et al., Acta Crystallographica C, 2001; COD 2012362"}], "calculated": {"the local density approximation": [{"method": "LDA", "program": "our DFT code", "values": {"volume": 17.84, "a": 5.93, "b": 4.103, "c": 7.46, "β": 100.64}, "minus_measured": {"volume": -0.81, "a": -0.129, "b": -0.037, "c": -0.128, "β": -0.89}, "volume_above_measured_percent": -4.4, "vCPU_hours": 0.082, "longest_run": "Our DFT code, LDA relaxation (10 atoms, 48 k-points, 10 steps): 17 s on 4 vCPUs (Intel Xeon)"}], "GGAs": [{"method": "AM05", "program": "VASP 6.6.1", "values": {"volume": 19.91, "a": 6.301, "b": 4.208, "c": 7.541, "β": 95.1}, "minus_measured": {"volume": 1.26, "a": 0.242, "b": 0.068, "c": -0.047, "β": -6.43}, "volume_above_measured_percent": 6.8}, {"method": "BLYP", "program": "our DFT code", "caution": "Some of these results are doubtful; see the notes after them.", "values": {"volume": 22.8, "a": 6.79, "b": 4.308, "c": 7.794, "β": 89.87}, "minus_measured": {"volume": 4.15, "a": 0.731, "b": 0.168, "c": 0.206, "β": -11.66}, "volume_above_measured_percent": 22.3, "vCPU_hours": 0.12, "longest_run": "Our DFT code, BLYP single point with band energies (10 atoms, 48 k-points, bands at 96 k-points): 26 s on 4 vCPUs (Intel Xeon)", "notes_on_the_results": {"notes": ["Its layers, chains or molecules are all but unbound in this functional, so its volume probably depends on where the relaxation stopped."]}}, {"method": "PBE", "program": "VASP 6.6.1", "values": {"volume": 20.93, "a": 6.446, "b": 4.261, "c": 7.642, "β": 94.34}, "minus_measured": {"volume": 2.28, "a": 0.387, "b": 0.121, "c": 0.054, "β": -7.19}, "volume_above_measured_percent": 12.2}, {"method": "PBE", "program": "our DFT code", "values": {"volume": 20.85, "a": 6.43, "b": 4.259, "c": 7.641, "β": 94.73}, "minus_measured": {"volume": 2.2, "a": 0.371, "b": 0.119, "c": 0.053, "β": -6.8}, "volume_above_measured_percent": 11.8, "vCPU_hours": 0.091, "longest_run": "Our DFT code, PBE relaxation (10 atoms, 48 k-points, 10 steps): 18 s on 4 vCPUs (Intel Xeon)"}, {"method": "PBEsol", "program": "our DFT code", "values": {"volume": 18.74, "a": 6.062, "b": 4.165, "c": 7.531, "β": 99.7}, "minus_measured": {"volume": 0.09, "a": 0.003, "b": 0.025, "c": -0.057, "β": -1.83}, "volume_above_measured_percent": 0.5, "vCPU_hours": 0.1, "longest_run": "Our DFT code, PBEsol single point with band energies (10 atoms, 48 k-points, bands at 121 k-points): 30 s on 4 vCPUs (AMD EPYC)"}, {"method": "PBEsol", "program": "VASP 6.6.1", "values": {"volume": 18.77, "a": 6.065, "b": 4.169, "c": 7.53, "β": 99.57}, "minus_measured": {"volume": 0.12, "a": 0.006, "b": 0.029, "c": -0.058, "β": -1.96}, "volume_above_measured_percent": 0.7}, {"method": "revPBE", "program": "our DFT code", "caution": "Some of these results are doubtful; see the notes after them.", "values": {"volume": 22.52, "a": 6.766, "b": 4.302, "c": 7.736, "β": 90.11}, "minus_measured": {"volume": 3.87, "a": 0.707, "b": 0.162, "c": 0.148, "β": -11.42}, "volume_above_measured_percent": 20.7, "vCPU_hours": 0.092, "longest_run": "Our DFT code, revPBE relaxation (10 atoms, 48 k-points, 11 steps): 19 s on 4 vCPUs (Intel Xeon)", "notes_on_the_results": {"notes": ["Its layers, chains or molecules are all but unbound in this functional, so its volume probably depends on where the relaxation stopped."]}}, {"method": "RPBE", "program": "our DFT code", "caution": "Some of these results are doubtful; see the notes after them.", "values": {"volume": 22.88, "a": 6.831, "b": 4.315, "c": 7.763, "β": 89.72}, "minus_measured": {"volume": 4.23, "a": 0.772, "b": 0.175, "c": 0.175, "β": -11.81}, "volume_above_measured_percent": 22.7, "vCPU_hours": 0.11, "longest_run": "Our DFT code, RPBE relaxation (10 atoms, 48 k-points, 11 steps): 19 s on 4 vCPUs (Intel Xeon)", "notes_on_the_results": {"notes": ["Its layers, chains or molecules are all but unbound in this functional, so its volume probably depends on where the relaxation stopped."]}}], "GGAs with dispersion forces": [{"method": "BEEF-vdW", "program": "VASP 6.6.1", "values": {"volume": 21.1, "a": 6.448, "b": 4.284, "c": 7.683, "β": 96.14}, "minus_measured": {"volume": 2.45, "a": 0.389, "b": 0.144, "c": 0.095, "β": -5.39}, "volume_above_measured_percent": 13.2}, {"method": "optB86b-vdW", "program": "VASP 6.6.1", "values": {"volume": 18.99, "a": 6.088, "b": 4.19, "c": 7.579, "β": 100.71}, "minus_measured": {"volume": 0.34, "a": 0.029, "b": 0.05, "c": -0.009, "β": -0.82}, "volume_above_measured_percent": 1.8}, {"method": "optB88-vdW", "program": "VASP 6.6.1", "values": {"volume": 19.32, "a": 6.14, "b": 4.206, "c": 7.61, "β": 100.57}, "minus_measured": {"volume": 0.67, "a": 0.081, "b": 0.066, "c": 0.022, "β": -0.96}, "volume_above_measured_percent": 3.6}, {"method": "PBE+D3", "program": "our DFT code", "values": {"volume": 19.06, "a": 6.094, "b": 4.19, "c": 7.595, "β": 100.64}, "minus_measured": {"volume": 0.41, "a": 0.035, "b": 0.05, "c": 0.007, "β": -0.89}, "volume_above_measured_percent": 2.2, "vCPU_hours": 0.088, "longest_run": "Our DFT code, PBE+D3 relaxation (10 atoms, 48 k-points, 8 steps): 16 s on 4 vCPUs (Intel Xeon)"}, {"method": "rev-vdW-DF2", "program": "VASP 6.6.1", "values": {"volume": 19.15, "a": 6.115, "b": 4.195, "c": 7.588, "β": 100.42}, "minus_measured": {"volume": 0.5, "a": 0.056, "b": 0.055, "c": 0.0, "β": -1.11}, "volume_above_measured_percent": 2.7}, {"method": "revPBE+D3", "program": "our DFT code", "values": {"volume": 18.92, "a": 6.056, "b": 4.19, "c": 7.61, "β": 101.49}, "minus_measured": {"volume": 0.27, "a": -0.003, "b": 0.05, "c": 0.022, "β": -0.04}, "volume_above_measured_percent": 1.5, "vCPU_hours": 0.096, "longest_run": "Our DFT code, revPBE+D3 relaxation (10 atoms, 48 k-points, 8 steps): 21 s on 4 vCPUs (Intel Xeon)"}, {"method": "rVV10", "program": "VASP 6.6.1", "values": {"volume": 19.6, "a": 6.158, "b": 4.232, "c": 7.663, "β": 100.97}, "minus_measured": {"volume": 0.95, "a": 0.099, "b": 0.092, "c": 0.075, "β": -0.56}, "volume_above_measured_percent": 5.1}, {"method": "vdW-DF-cx", "program": "VASP 6.6.1", "values": {"volume": 18.68, "a": 6.036, "b": 4.175, "c": 7.547, "β": 100.83}, "minus_measured": {"volume": 0.03, "a": -0.023, "b": 0.035, "c": -0.041, "β": -0.7}, "volume_above_measured_percent": 0.2}, {"method": "vdW-DF2", "program": "VASP 6.6.1", "values": {"volume": 21.29, "a": 6.416, "b": 4.313, "c": 7.788, "β": 98.91}, "minus_measured": {"volume": 2.64, "a": 0.357, "b": 0.173, "c": 0.2, "β": -2.62}, "volume_above_measured_percent": 14.2}, {"method": "vdW-DF3-opt2", "program": "VASP 6.6.1", "values": {"volume": 18.97, "a": 6.089, "b": 4.184, "c": 7.576, "β": 100.62}, "minus_measured": {"volume": 0.32, "a": 0.03, "b": 0.044, "c": -0.012, "β": -0.91}, "volume_above_measured_percent": 1.7}], "meta-GGAs": [{"method": "LAK", "program": "VASP 6.6.1", "values": {"volume": 19.88, "a": 6.259, "b": 4.199, "c": 7.698, "β": 100.73}, "minus_measured": {"volume": 1.23, "a": 0.2, "b": 0.059, "c": 0.11, "β": -0.8}, "volume_above_measured_percent": 6.6}, {"method": "MS2", "program": "VASP 6.6.1", "values": {"volume": 18.96, "a": 6.105, "b": 4.17, "c": 7.559, "β": 99.93}, "minus_measured": {"volume": 0.31, "a": 0.046, "b": 0.03, "c": -0.029, "β": -1.6}, "volume_above_measured_percent": 1.6}, {"method": "revTPSS", "program": "VASP 6.6.1", "values": {"volume": 19.03, "a": 6.085, "b": 4.181, "c": 7.606, "β": 100.51}, "minus_measured": {"volume": 0.38, "a": 0.026, "b": 0.041, "c": 0.018, "β": -1.02}, "volume_above_measured_percent": 2.0}, {"method": "r²SCAN", "program": "our DFT code", "values": {"volume": 19.01, "a": 6.122, "b": 4.153, "c": 7.612, "β": 100.81}, "minus_measured": {"volume": 0.36, "a": 0.063, "b": 0.013, "c": 0.024, "β": -0.72}, "volume_above_measured_percent": 1.9, "vCPU_hours": 0.12, "longest_run": "Our DFT code, r²SCAN single point with band energies (10 atoms, 48 k-points, bands at 47 k-points): 17 s on 4 vCPUs (Intel Xeon)"}, {"method": "r²SCAN", "program": "VASP 6.6.1", "values": {"volume": 19.03, "a": 6.12, "b": 4.159, "c": 7.609, "β": 100.68}, "minus_measured": {"volume": 0.38, "a": 0.061, "b": 0.019, "c": 0.021, "β": -0.85}, "volume_above_measured_percent": 2.0}, {"method": "r²SCAN", "program": "ABINIT 10.8.3", "values": {"volume": 19.02, "a": 6.119, "b": 4.158, "c": 7.608, "β": 100.8}, "minus_measured": {"volume": 0.37, "a": 0.06, "b": 0.018, "c": 0.02, "β": -0.73}, "volume_above_measured_percent": 2.0}, {"method": "r²SCAN+D3", "program": "our DFT code", "values": {"volume": 18.6, "a": 6.048, "b": 4.135, "c": 7.589, "β": 101.52}, "minus_measured": {"volume": -0.05, "a": -0.011, "b": -0.005, "c": 0.001, "β": -0.01}, "volume_above_measured_percent": -0.3, "vCPU_hours": 0.12, "longest_run": "Our DFT code, r²SCAN+D3 relaxation (10 atoms, 48 k-points, 8 steps): 30 s on 4 vCPUs (Intel Xeon)"}, {"method": "r²SCAN+D4", "program": "our DFT code", "values": {"volume": 18.68, "a": 6.063, "b": 4.139, "c": 7.595, "β": 101.39}, "minus_measured": {"volume": 0.03, "a": 0.004, "b": -0.001, "c": 0.007, "β": -0.14}, "volume_above_measured_percent": 0.2, "vCPU_hours": 0.16, "longest_run": "Our DFT code, r²SCAN+D4 relaxation (10 atoms, 48 k-points, 8 steps): 27 s on 4 vCPUs (Intel Xeon)"}, {"method": "r²SCAN+rVV10", "program": "our DFT code", "values": {"volume": 18.53, "a": 6.035, "b": 4.132, "c": 7.586, "β": 101.66}, "minus_measured": {"volume": -0.12, "a": -0.024, "b": -0.008, "c": -0.002, "β": 0.13}, "volume_above_measured_percent": -0.7, "vCPU_hours": 0.2, "longest_run": "Our DFT code, r²SCAN+rVV10 single point with band energies (10 atoms, 48 k-points, bands at 121 k-points): 18 s on 16 vCPUs (Intel Xeon)"}, {"method": "SCAN", "program": "VASP 6.6.1", "values": {"volume": 18.87, "a": 6.097, "b": 4.154, "c": 7.585, "β": 100.83}, "minus_measured": {"volume": 0.22, "a": 0.038, "b": 0.014, "c": -0.003, "β": -0.7}, "volume_above_measured_percent": 1.2}], "hybrid functionals": [{"method": "B3LYP", "program": "our DFT code", "caution": "Some of these results are doubtful; see the notes after them.", "values": {"volume": 21.59, "a": 6.63, "b": 4.244, "c": 7.677, "β": 92}, "minus_measured": {"volume": 2.94, "a": 0.571, "b": 0.104, "c": 0.089, "β": -9.53}, "volume_above_measured_percent": 15.7, "vCPU_hours": 0.55, "longest_run": "Our DFT code, B3LYP relaxation (10 atoms, 18 k-points, 9 steps): 42 s on 16 vCPUs (Intel Xeon)"}, {"method": "HSE06", "program": "our DFT code", "values": {"volume": 19.58, "a": 6.246, "b": 4.173, "c": 7.584, "β": 97.94}, "minus_measured": {"volume": 0.93, "a": 0.187, "b": 0.033, "c": -0.004, "β": -3.59}, "volume_above_measured_percent": 5.0, "vCPU_hours": 0.52, "longest_run": "Our DFT code, HSE06 relaxation (10 atoms, 18 k-points, 8 steps): 39 s on 16 vCPUs (AMD EPYC)"}, {"method": "HSE06", "program": "VASP 6.6.1", "values": {"volume": 19.57, "a": 6.243, "b": 4.175, "c": 7.58, "β": 97.81}, "minus_measured": {"volume": 0.92, "a": 0.184, "b": 0.035, "c": -0.008, "β": -3.72}, "volume_above_measured_percent": 5.0}, {"method": "HSE06+D3", "program": "our DFT code", "values": {"volume": 18.23, "a": 6.001, "b": 4.109, "c": 7.538, "β": 101.33}, "minus_measured": {"volume": -0.42, "a": -0.058, "b": -0.031, "c": -0.05, "β": -0.2}, "volume_above_measured_percent": -2.3, "vCPU_hours": 0.41, "longest_run": "Our DFT code, HSE06 single point with band energies (10 atoms, 45 k-points, bands at 5 k-points): 32 s on 16 vCPUs (Intel Xeon)"}, {"method": "HSEsol", "program": "our DFT code", "values": {"volume": 18.43, "a": 6.053, "b": 4.11, "c": 7.522, "β": 99.99}, "minus_measured": {"volume": -0.22, "a": -0.006, "b": -0.03, "c": -0.066, "β": -1.54}, "volume_above_measured_percent": -1.2, "vCPU_hours": 1.2, "longest_run": "Our DFT code, HSEsol relaxation (10 atoms, 18 k-points, 8 steps): 3.1 min on 16 vCPUs (Intel Xeon)"}, {"method": "PBE0", "program": "our DFT code", "values": {"volume": 19.46, "a": 6.222, "b": 4.168, "c": 7.585, "β": 98.4}, "minus_measured": {"volume": 0.81, "a": 0.163, "b": 0.028, "c": -0.003, "β": -3.13}, "volume_above_measured_percent": 4.3, "vCPU_hours": 0.4, "longest_run": "Our DFT code, PBE0 single point with band energies (10 atoms, 45 k-points, bands at 4 k-points): 33 s on 16 vCPUs (Intel Xeon)"}, {"method": "r²SCAN0", "program": "our DFT code", "values": {"volume": 18.69, "a": 6.104, "b": 4.111, "c": 7.584, "β": 100.86}, "minus_measured": {"volume": 0.04, "a": 0.045, "b": -0.029, "c": -0.004, "β": -0.67}, "volume_above_measured_percent": 0.2, "vCPU_hours": 0.39, "longest_run": "Our DFT code, r²SCAN0 relaxation (10 atoms, 18 k-points, 8 steps): 45 s on 16 vCPUs (Intel Xeon)"}, {"method": "r²SCANh", "program": "our DFT code", "values": {"volume": 18.89, "a": 6.116, "b": 4.138, "c": 7.598, "β": 100.75}, "minus_measured": {"volume": 0.24, "a": 0.057, "b": -0.002, "c": 0.01, "β": -0.78}, "volume_above_measured_percent": 1.3, "vCPU_hours": 0.28, "longest_run": "Our DFT code, r²SCANh relaxation (10 atoms, 18 k-points, 6 steps): 17 s on 16 vCPUs (AMD EPYC)"}]}, "without_a_value": [{"methods": ["r²SCAN-L in VASP"], "why": "Our set-up doesn't run it."}, {"methods": ["OFR2 in VASP"], "why": "Our set-up doesn't run it."}], "notes_on_the_results": {"notes_on_several_methods": [{"methods": ["BLYP", "revPBE", "RPBE", "B3LYP"], "note": "Its relaxation moved far from the starting structure, so its bonding may differ from the real crystal's."}]}}